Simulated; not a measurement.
{"formula": "RbI", "space_group": "Fm-3m", "property": "thermal expansion", "units": {"linear thermal expansion": "10⁻⁶/K"}, "notes": ["The starting structure is a measured one from the Crystallography Open Database, with 2 atoms in the primitive cell.", "A method without structure_from relaxed the crystal itself. Its time sums all of its runs on this crystal, with any search of magnetic orders. A method with structure_from starts from that ground state, whose runs its time leaves out, and so does one with relaxed_again_from, which then relaxes the crystal by its own method. Runs on elements and free atoms, which many crystals share, are mostly left out too. Machines differ, so like runs' times can differ severalfold. K-points are counted before symmetry."], "notes_on_several_methods": [{"methods": "all", "note": "This first-order formula was chosen here over the full quasi-harmonic one because it matched measured expansions better, and this crystal may have been among those compared."}], "measured": [{"quantity": "linear thermal expansion", "value": 41.5, "conditions": "at room temperature", "source": "quoted by Li, Journal of Physical and Chemical Reference Data, 1976"}], "calculated": {"learned potentials": [{"method": "PET-MAD, quasi-harmonic to first order, on a structure that the potential relaxed and DFT didn't, at 300 K", "program": "the learned potential PET-MAD", "relaxed_again_from": "r²SCAN+rVV10", "calculation": "quasi-harmonic phonons in a learned potential", "values": {"linear thermal expansion": 33.3}, "minus_measured": {"linear thermal expansion": -8.2}, "vCPU_hours": 0.033, "longest_run": "The learned potential PET-MAD, relaxation, and quasi-harmonic phonons in supercells (2-atom unit cell): 19 s on 4 vCPUs (AMD EPYC)"}, {"method": "PET-OMAD, quasi-harmonic to first order, on a structure that the potential relaxed and DFT didn't, at 300 K", "program": "the learned potential PET-OMAD", "relaxed_again_from": "r²SCAN+rVV10", "calculation": "quasi-harmonic phonons in a learned potential", "values": {"linear thermal expansion": 49.8}, "minus_measured": {"linear thermal expansion": 8.3}, "vCPU_hours": 0.027, "longest_run": "The learned potential PET-OMAD, relaxation, and quasi-harmonic phonons in supercells (2-atom unit cell): 17 s on 4 vCPUs (AMD EPYC)"}, {"method": "PET-OMat, quasi-harmonic to first order, on a structure that the potential relaxed and DFT didn't, at 300 K", "program": "the learned potential PET-OMat", "relaxed_again_from": "r²SCAN+rVV10", "calculation": "quasi-harmonic phonons in a learned potential", "values": {"linear thermal expansion": 49.7}, "minus_measured": {"linear thermal expansion": 8.2}, "vCPU_hours": 0.029, "longest_run": "The learned potential PET-OMat, relaxation, and quasi-harmonic phonons in supercells (2-atom unit cell): 16 s on 4 vCPUs (AMD EPYC)"}], "GGAs": [{"method": "PBEsol, quasi-harmonic to first order, at 300 K, on the crystal relaxed again in that", "program": "The DFT code; the learned potential PET-OMAD; the learned potential PET-MAD; the learned potential PET-OMat", "relaxed_again_from": "r²SCAN+rVV10", "calculation": "quasi-harmonic phonons", "notes": ["Learned potentials only chose its wavevectors and screened its stability."], "values": {"linear thermal expansion": 41.3}, "minus_measured": {"linear thermal expansion": -0.2}, "vCPU_hours": 0.94, "longest_run": "PBEsol single point (12 atoms, 25 k-points): 61 s on 4 vCPUs (Intel Xeon)"}], "meta-GGAs": [{"method": "r²SCAN+rVV10, quasi-harmonic to first order, at 300 K", "program": "The DFT code; the learned potential PET-OMAD; the learned potential PET-MAD; the learned potential PET-OMat", "structure_from": "r²SCAN+rVV10", "calculation": "quasi-harmonic phonons", "notes": ["Learned potentials only chose its wavevectors and screened its stability."], "values": {"linear thermal expansion": 32.5}, "minus_measured": {"linear thermal expansion": -9.0}, "vCPU_hours": 8.9, "longest_run": "r²SCAN+rVV10 single point (12 atoms, 24 k-points): 5.5 min on 4 vCPUs (Intel Xeon)"}]}}